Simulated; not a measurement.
{"formula": "MnPtGa", "space_group": "P6_3/mmc", "property": "magnetic order and moments", "units": {"net spin moment": "μB per formula unit"}, "notes": ["A real order can be non-collinear, or repeat over a longer distance than any of the few arrangements that are calculated.", "A measured moment includes the orbital part, which a calculation without spin–orbit coupling leaves out.", "The measured volume is a single paper's, mostly at room temperature, and other papers' can differ from it by 1 or 2%.", "A ground state's magnetic order is among collinear orders.", "A ground state's net spin moment is of the spins alone.", "A hybrid's magnetic order is among a few collinear orders from r²SCAN's search.", "The starting structure is a measured one from the Crystallography Open Database, with 6 atoms in the primitive cell.", "Each ground state has the lowest of a few collinear magnetic orders, which needn't be the real crystal's.", "A method without structure_from relaxed the crystal itself. Its time sums all of its runs on this crystal, with any search of magnetic orders. A method with structure_from starts from that ground state, whose runs its time leaves out, and so does one with relaxed_again_from, which then relaxes the crystal by its own method. Runs on elements and free atoms, which many crystals share, are mostly left out too. Machines differ, so like runs' times can differ severalfold. K-points are counted before symmetry."], "measured": [{"quantity": "magnetic order", "value": "ferromagnetic", "conditions": "canted, with a spin-density wave", "source": "quoted by Fecher et al., arXiv:2506.16788, 2025"}, {"quantity": "net moment", "value": 3.3, "conditions": "saturated by a field of about 0.5 T along c, from 2 to 50 K, by magnetometry, on a single crystal", "source": "Dwari et al., arXiv:2505.01745, 2025"}], "calculated": {"the local density approximation": [{"method": "LDA", "program": "our DFT code", "values": {"magnetic order": "ferromagnetic", "net spin moment": 3.18}, "minus_measured": {"net spin moment": -0.12}, "volume_above_measured_percent": -9.2, "vCPU_hours": 0.32, "longest_run": "Our DFT code, LDA single point (12 atoms, 720 k-points, spin-polarised): 32 s on 4 vCPUs (AMD EPYC)"}], "GGAs": [{"method": "AM05", "program": "VASP 6.6.1", "qualified_as": {"net spin moment": "in its own antiferromagnetic order"}, "values": {"magnetic order": "antiferromagnetic", "net spin moment": 0.0}, "minus_measured": {"net spin moment": -3.3}, "volume_above_measured_percent": -5.4}, {"method": "BLYP", "program": "our DFT code", "qualified_as": {"net spin moment": "in its own antiferromagnetic order"}, "values": {"magnetic order": "antiferromagnetic", "net spin moment": 0.0}, "minus_measured": {"net spin moment": -3.3}, "volume_above_measured_percent": 6.3, "vCPU_hours": 0.46, "longest_run": "Our DFT code, BLYP single point (12 atoms, 605 k-points, spin-polarised): 29 s on 4 vCPUs (AMD EPYC)"}, {"method": "PBE", "program": "VASP 6.6.1", "qualified_as": {"net spin moment": "in its own antiferromagnetic order"}, "values": {"magnetic order": "antiferromagnetic", "net spin moment": 0.0}, "minus_measured": {"net spin moment": -3.3}, "volume_above_measured_percent": 0.1}, {"method": "PBE", "program": "our DFT code", "qualified_as": {"net spin moment": "in its own antiferromagnetic order"}, "values": {"magnetic order": "antiferromagnetic", "net spin moment": 0.0}, "minus_measured": {"net spin moment": -3.3}, "volume_above_measured_percent": -0.1, "vCPU_hours": 0.64, "longest_run": "Our DFT code, PBE single point (6 atoms, 1,440 k-points, spin-polarised): 63 s on 4 vCPUs (Intel Xeon)"}, {"method": "PBEsol", "program": "our DFT code", "qualified_as": {"net spin moment": "in its own antiferromagnetic order"}, "values": {"magnetic order": "antiferromagnetic", "net spin moment": 0.0}, "minus_measured": {"net spin moment": -3.3}, "volume_above_measured_percent": -5.1, "vCPU_hours": 0.66, "longest_run": "Our DFT code, PBEsol single point (12 atoms, 720 k-points, spin-polarised): 38 s on 4 vCPUs (AMD EPYC)"}, {"method": "PBEsol", "program": "VASP 6.6.1", "qualified_as": {"net spin moment": "in its own antiferromagnetic order"}, "values": {"magnetic order": "antiferromagnetic", "net spin moment": 0.0}, "minus_measured": {"net spin moment": -3.3}, "volume_above_measured_percent": -4.9}, {"method": "revPBE", "program": "our DFT code", "qualified_as": {"net spin moment": "in its own antiferromagnetic order"}, "values": {"magnetic order": "antiferromagnetic", "net spin moment": 0.0}, "minus_measured": {"net spin moment": -3.3}, "volume_above_measured_percent": 2.6, "vCPU_hours": 0.62, "longest_run": "Our DFT code, revPBE single point (12 atoms, 224 k-points, spin-polarised, light settings): 52 s on 4 vCPUs (Intel Xeon)"}, {"method": "RPBE", "program": "our DFT code", "qualified_as": {"net spin moment": "in its own antiferromagnetic order"}, "values": {"magnetic order": "antiferromagnetic", "net spin moment": 0.0}, "minus_measured": {"net spin moment": -3.3}, "volume_above_measured_percent": 3.5, "vCPU_hours": 0.46, "longest_run": "Our DFT code, RPBE single point (12 atoms, 605 k-points, spin-polarised): 29 s on 4 vCPUs (AMD EPYC)"}], "GGAs with dispersion forces": [{"method": "BEEF-vdW", "program": "VASP 6.6.1", "qualified_as": {"magnetic order": "undecided", "net spin moment": "in its own antiferromagnetic order"}, "values": {"magnetic order": "antiferromagnetic", "net spin moment": 0.0}, "minus_measured": {"net spin moment": -3.3}, "volume_above_measured_percent": 3.1}, {"method": "optB86b-vdW", "program": "VASP 6.6.1", "qualified_as": {"net spin moment": "in its own antiferromagnetic order"}, "values": {"magnetic order": "antiferromagnetic", "net spin moment": 0.0}, "minus_measured": {"net spin moment": -3.3}, "volume_above_measured_percent": -2.2}, {"method": "optB88-vdW", "program": "VASP 6.6.1", "qualified_as": {"net spin moment": "in its own antiferromagnetic order"}, "values": {"magnetic order": "antiferromagnetic", "net spin moment": 0.0}, "minus_measured": {"net spin moment": -3.3}, "volume_above_measured_percent": -0.1}, {"method": "PBE+D3", "program": "our DFT code", "qualified_as": {"net spin moment": "in its own antiferromagnetic order"}, "values": {"magnetic order": "antiferromagnetic", "net spin moment": 0.0}, "minus_measured": {"net spin moment": -3.3}, "volume_above_measured_percent": -3.8, "vCPU_hours": 0.53, "longest_run": "Our DFT code, PBE+D3 single point (12 atoms, 256 k-points, spin-polarised, light settings): 73 s on 4 vCPUs (Intel Xeon)"}, {"method": "rev-vdW-DF2", "program": "VASP 6.6.1", "qualified_as": {"net spin moment": "in its own antiferromagnetic order"}, "values": {"magnetic order": "antiferromagnetic", "net spin moment": 0.0}, "minus_measured": {"net spin moment": -3.3}, "volume_above_measured_percent": -1.9}, {"method": "revPBE+D3", "program": "our DFT code", "qualified_as": {"net spin moment": "in its own antiferromagnetic order"}, "values": {"magnetic order": "antiferromagnetic", "net spin moment": 0.0}, "minus_measured": {"net spin moment": -3.3}, "volume_above_measured_percent": -4.9, "vCPU_hours": 0.58, "longest_run": "Our DFT code, revPBE+D3 single point (12 atoms, 720 k-points, spin-polarised): 34 s on 4 vCPUs (AMD EPYC)"}, {"method": "rVV10", "program": "VASP 6.6.1", "qualified_as": {"net spin moment": "in its own antiferromagnetic order"}, "values": {"magnetic order": "antiferromagnetic", "net spin moment": 0.0}, "minus_measured": {"net spin moment": -3.3}, "volume_above_measured_percent": 2.2}, {"method": "vdW-DF-cx", "program": "VASP 6.6.1", "qualified_as": {"net spin moment": "in its own antiferromagnetic order"}, "values": {"magnetic order": "antiferromagnetic", "net spin moment": 0.0}, "minus_measured": {"net spin moment": -3.3}, "volume_above_measured_percent": -3.7}, {"method": "vdW-DF2", "program": "VASP 6.6.1", "qualified_as": {"net spin moment": "in its own antiferromagnetic order"}, "values": {"magnetic order": "antiferromagnetic", "net spin moment": 0.0}, "minus_measured": {"net spin moment": -3.3}, "volume_above_measured_percent": 10.5}, {"method": "vdW-DF3-opt2", "program": "VASP 6.6.1", "qualified_as": {"net spin moment": "in its own antiferromagnetic order"}, "values": {"magnetic order": "antiferromagnetic", "net spin moment": 0.0}, "minus_measured": {"net spin moment": -3.3}, "volume_above_measured_percent": -2.5}], "meta-GGAs": [{"method": "LAK", "program": "VASP 6.6.1", "qualified_as": {"magnetic order": "undecided"}, "values": {"magnetic order": "ferromagnetic", "net spin moment": 4.1}, "minus_measured": {"net spin moment": 0.8}, "volume_above_measured_percent": 4.8}, {"method": "MS2", "program": "VASP 6.6.1", "qualified_as": {"net spin moment": "in its own antiferromagnetic order"}, "notes": ["In our tests on magnetic metals, MS2's runs in VASP on one structure settled in states up to 0.17 eV per atom apart."], "values": {"magnetic order": "antiferromagnetic", "net spin moment": 0.0}, "minus_measured": {"net spin moment": -3.3}, "volume_above_measured_percent": -2.8}, {"method": "OFR2", "program": "VASP 6.6.1", "qualified_as": {"net spin moment": "in its own antiferromagnetic order"}, "values": {"magnetic order": "antiferromagnetic", "net spin moment": 0.0}, "minus_measured": {"net spin moment": -3.3}, "volume_above_measured_percent": -3.1}, {"method": "revTPSS", "program": "VASP 6.6.1", "qualified_as": {"net spin moment": "in its own antiferromagnetic order"}, "values": {"magnetic order": "antiferromagnetic", "net spin moment": 0.0}, "minus_measured": {"net spin moment": -3.3}, "volume_above_measured_percent": -4.1}, {"method": "r²SCAN", "program": "our DFT code", "notes": ["In our tests r²SCAN made most magnetic metals' net moments too large, a few by over half. A weak moment can be several times too large, and even a large one may not be real."], "values": {"magnetic order": "ferromagnetic", "net spin moment": 4.07}, "minus_measured": {"net spin moment": 0.77}, "volume_above_measured_percent": -0.1, "vCPU_hours": 1.3, "longest_run": "Our DFT code, r²SCAN single point (24 atoms, 324 k-points, spin-polarised): 1.9 min on 16 vCPUs (Intel Xeon)"}, {"method": "r²SCAN", "program": "VASP 6.6.1", "notes": ["In our tests r²SCAN made most magnetic metals' net moments too large, a few by over half. A weak moment can be several times too large, and even a large one may not be real."], "values": {"magnetic order": "ferromagnetic", "net spin moment": 4.06}, "minus_measured": {"net spin moment": 0.76}, "volume_above_measured_percent": 0.2}, {"method": "r²SCAN", "program": "ABINIT 10.8.3", "notes": ["In our tests r²SCAN made most magnetic metals' net moments too large, a few by over half. A weak moment can be several times too large, and even a large one may not be real."], "values": {"magnetic order": "ferromagnetic", "net spin moment": 4.06}, "minus_measured": {"net spin moment": 0.76}, "volume_above_measured_percent": 0.2}, {"method": "r²SCAN+D3", "program": "our DFT code", "notes": ["In our tests, without D3, r²SCAN made most magnetic metals' net moments too large, a few by over half. A weak moment can be several times too large, and even a large one may not be real."], "values": {"magnetic order": "ferromagnetic", "net spin moment": 4.05}, "minus_measured": {"net spin moment": 0.75}, "volume_above_measured_percent": -1.6, "vCPU_hours": 0.66, "longest_run": "Our DFT code, r²SCAN+D3 single point (12 atoms, 256 k-points, spin-polarised, light settings): 31 s on 16 vCPUs (Intel Xeon)"}, {"method": "r²SCAN+D4", "program": "our DFT code", "notes": ["In our tests, without D4, r²SCAN made most magnetic metals' net moments too large, a few by over half. A weak moment can be several times too large, and even a large one may not be real."], "values": {"magnetic order": "ferromagnetic", "net spin moment": 4.05}, "minus_measured": {"net spin moment": 0.75}, "volume_above_measured_percent": -1.1, "vCPU_hours": 0.79, "longest_run": "Our DFT code, r²SCAN+D4 relaxation (24 atoms, 324 k-points, spin-polarised, 5 steps): 37 s on 16 vCPUs (AMD EPYC)"}, {"method": "r²SCAN+rVV10", "program": "our DFT code", "notes": ["In our tests, without rVV10, r²SCAN made most magnetic metals' net moments too large, a few by over half. A weak moment can be several times too large, and even a large one may not be real."], "values": {"magnetic order": "ferromagnetic", "net spin moment": 4.05}, "minus_measured": {"net spin moment": 0.75}, "volume_above_measured_percent": -1.3, "vCPU_hours": 0.6, "longest_run": "Our DFT code, r²SCAN+rVV10 relaxation (6 atoms, 1,296 k-points, spin-polarised, 5 steps): 21 s on 16 vCPUs (Intel Xeon)"}, {"method": "SCAN", "program": "VASP 6.6.1", "qualified_as": {"net spin moment": "in its own antiferromagnetic order"}, "values": {"magnetic order": "antiferromagnetic", "net spin moment": 0.0}, "minus_measured": {"net spin moment": -3.3}, "volume_above_measured_percent": -2.0}], "hybrid functionals": [{"method": "B3LYP", "program": "our DFT code", "qualified_as": {"magnetic order": "undecided"}, "notes": ["In a magnetic alloy or element, B3LYP has several states of the d orbitals, and one of lower symmetry may lie below this one. In our tests in HSE06 one did in four of eight such metals, by 0.04 to 0.21 eV per atom. Opposed spins can themselves lower the symmetry and reach such a state, so the difference between the two orders may be off by as much."], "values": {"magnetic order": "ferromagnetic", "net spin moment": 4.25}, "minus_measured": {"net spin moment": 0.95}, "volume_above_measured_percent": 7.2, "vCPU_hours": 10, "longest_run": "Our DFT code, B3LYP relaxation (24 atoms, 12 k-points, spin-polarised, 6 steps): 18 min on 16 vCPUs (AMD EPYC)"}, {"method": "HSE06", "program": "our DFT code", "qualified_as": {"magnetic order": "undecided"}, "notes": ["In a magnetic alloy or element, HSE06 has several states of the d orbitals, and one of lower symmetry may lie below this one. In our tests in HSE06 one did in four of eight such metals, by 0.04 to 0.21 eV per atom. Opposed spins can themselves lower the symmetry and reach such a state, so the difference between the two orders may be off by as much."], "values": {"magnetic order": "ferromagnetic", "net spin moment": 4.37}, "minus_measured": {"net spin moment": 1.07}, "volume_above_measured_percent": 2.8, "vCPU_hours": 7.0, "longest_run": "Our DFT code, HSE06 relaxation (24 atoms, 12 k-points, spin-polarised, 5 steps): 13 min on 16 vCPUs (AMD EPYC)"}, {"method": "HSE06+D3", "program": "our DFT code", "notes": ["In a magnetic alloy or element, HSE06+D3 has several states of the d orbitals, and one of lower symmetry may lie below this one. In our tests in HSE06 one did in four of eight such metals, by 0.04 to 0.21 eV per atom. Opposed spins can themselves lower the symmetry and reach such a state, so the difference between the two orders may be off by as much."], "values": {"magnetic order": "ferromagnetic", "net spin moment": 4.25}, "minus_measured": {"net spin moment": 0.95}, "volume_above_measured_percent": -2.5, "vCPU_hours": 2.9, "longest_run": "Our DFT code, HSE06+D3 relaxation (6 atoms, 180 k-points, spin-polarised, 4 steps): 2.3 min on 16 vCPUs (AMD EPYC)"}, {"method": "HSEsol", "program": "our DFT code", "qualified_as": {"magnetic order": "undecided"}, "notes": ["In a magnetic alloy or element, HSEsol has several states of the d orbitals, and one of lower symmetry may lie below this one. In our tests in HSE06 one did in four of eight such metals, by 0.04 to 0.21 eV per atom. Opposed spins can themselves lower the symmetry and reach such a state, so the difference between the two orders may be off by as much."], "values": {"magnetic order": "ferromagnetic", "net spin moment": 4.35}, "minus_measured": {"net spin moment": 1.05}, "volume_above_measured_percent": -0.2, "vCPU_hours": 5.9, "longest_run": "Our DFT code, HSEsol relaxation (24 atoms, 12 k-points, spin-polarised, 4 steps): 8.6 min on 16 vCPUs (AMD EPYC)"}, {"method": "PBE0", "program": "our DFT code", "qualified_as": {"magnetic order": "undecided"}, "notes": ["In a magnetic alloy or element, PBE0 has several states of the d orbitals, and one of lower symmetry may lie below this one. In our tests in HSE06 one did in four of eight such metals, by 0.04 to 0.21 eV per atom. Opposed spins can themselves lower the symmetry and reach such a state, so the difference between the two orders may be off by as much."], "values": {"magnetic order": "ferromagnetic", "net spin moment": 4.37}, "minus_measured": {"net spin moment": 1.07}, "volume_above_measured_percent": 2.8, "vCPU_hours": 9.8, "longest_run": "Our DFT code, PBE0 relaxation (24 atoms, 12 k-points, spin-polarised, 5 steps): 12 min on 16 vCPUs (AMD EPYC)"}, {"method": "r²SCAN0", "program": "our DFT code", "qualified_as": {"magnetic order": "undecided"}, "notes": ["In a magnetic alloy or element, r²SCAN0 has several states of the d orbitals, and one of lower symmetry may lie below this one. In our tests in HSE06 one did in four of eight such metals, by 0.04 to 0.21 eV per atom. Opposed spins can themselves lower the symmetry and reach such a state, so the difference between the two orders may be off by as much."], "values": {"magnetic order": "ferromagnetic", "net spin moment": 4.37}, "minus_measured": {"net spin moment": 1.07}, "volume_above_measured_percent": 1.9, "vCPU_hours": 11, "longest_run": "Our DFT code, r²SCAN0 relaxation (24 atoms, 12 k-points, spin-polarised, 5 steps): 21 min on 16 vCPUs (AMD EPYC)"}, {"method": "r²SCANh", "program": "our DFT code", "qualified_as": {"magnetic order": "undecided"}, "notes": ["In a magnetic alloy or element, r²SCANh has several states of the d orbitals, and one of lower symmetry may lie below this one. In our tests in HSE06 one did in four of eight such metals, by 0.04 to 0.21 eV per atom. Opposed spins can themselves lower the symmetry and reach such a state, so the difference between the two orders may be off by as much."], "values": {"magnetic order": "ferromagnetic", "net spin moment": 4.25}, "minus_measured": {"net spin moment": 0.95}, "volume_above_measured_percent": 1.3, "vCPU_hours": 7.5, "longest_run": "Our DFT code, r²SCANh relaxation (24 atoms, 12 k-points, spin-polarised, 4 steps): 8.7 min on 16 vCPUs (AMD EPYC)"}]}, "without_a_value": [{"methods": ["PBE+U in our DFT code"], "why": "Our set-up doesn't run it: PBE+U's Hubbard U and elements' energies were fitted to oxides, and don't hold in an alloy."}, {"methods": ["r²SCAN-L in VASP"], "why": "Our set-up doesn't run it."}]}